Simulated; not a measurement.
{"formula": "YAl2", "space_group": "Fd-3m", "property": "Sommerfeld coefficient", "units": {"Sommerfeld coefficient": "mJ/(mol K²)"}, "notes": ["A measured coefficient includes the enhancement of the electrons' mass by phonons and by spin fluctuations.", "A value from a ground state's bands leaves out spin–orbit coupling.", "The starting structure is a calculated one from the Materials Project, with 6 atoms in the primitive cell.", "A method without structure_from relaxed the crystal itself. Its time sums all of its runs on this crystal, with any search of magnetic orders. A method with structure_from starts from that ground state, whose runs its time leaves out, and so does one with relaxed_again_from, which then relaxes the crystal by its own method. Runs on elements and free atoms, which many crystals share, are mostly left out too. Machines differ, so like runs' times can differ severalfold. K-points are counted before symmetry."], "measured": [{"quantity": "Sommerfeld coefficient", "value": 5.47, "conditions": "from the low-temperature heat capacity, on a polycrystal", "source": "Hungsberg, thesis, 1970"}], "calculated": {"the local density approximation": [{"method": "LDA's bands alone, averaged over about 0.1 eV", "program": "our DFT code", "values": {"Sommerfeld coefficient": 5.19}, "minus_measured": {"Sommerfeld coefficient": -0.28}, "vCPU_hours": 0.19, "longest_run": "Our DFT code, LDA single point (12 atoms, 216 k-points, spin-polarised, light settings): 61 s on 4 vCPUs (Intel Xeon)"}], "GGAs": [{"method": "BLYP's bands alone, averaged over about 0.1 eV", "program": "our DFT code", "values": {"Sommerfeld coefficient": 4.79}, "minus_measured": {"Sommerfeld coefficient": -0.68}, "vCPU_hours": 0.12, "longest_run": "Our DFT code, BLYP single point (12 atoms, 216 k-points, spin-polarised, light settings): 18 s on 4 vCPUs (Intel Xeon)"}, {"method": "PBE's bands alone, averaged over about 0.1 eV", "program": "VASP 6.6.1", "values": {"Sommerfeld coefficient": 4.71}, "minus_measured": {"Sommerfeld coefficient": -0.76}}, {"method": "PBE's bands alone, averaged over about 0.1 eV", "program": "our DFT code", "values": {"Sommerfeld coefficient": 4.81}, "minus_measured": {"Sommerfeld coefficient": -0.66}, "vCPU_hours": 0.2, "longest_run": "Our DFT code, PBE single point (12 atoms, 256 k-points, spin-polarised, light settings): 55 s on 4 vCPUs (Intel Xeon)"}, {"method": "PBEsol's bands alone, averaged over about 0.1 eV", "program": "our DFT code", "values": {"Sommerfeld coefficient": 4.98}, "minus_measured": {"Sommerfeld coefficient": -0.49}, "vCPU_hours": 0.19, "longest_run": "Our DFT code, PBEsol single point (6 atoms, 7×7×7 k-mesh, spin-polarised, light settings): 27 s on 4 vCPUs (Intel Xeon)"}, {"method": "PBEsol's bands alone, averaged over about 0.1 eV", "program": "VASP 6.6.1", "values": {"Sommerfeld coefficient": 4.89}, "minus_measured": {"Sommerfeld coefficient": -0.58}}, {"method": "revPBE's bands alone, averaged over about 0.1 eV", "program": "our DFT code", "values": {"Sommerfeld coefficient": 4.72}, "minus_measured": {"Sommerfeld coefficient": -0.75}, "vCPU_hours": 0.14, "longest_run": "Our DFT code, revPBE single point (12 atoms, 216 k-points, spin-polarised, light settings): 19 s on 4 vCPUs (Intel Xeon)"}, {"method": "RPBE's bands alone, averaged over about 0.1 eV", "program": "our DFT code", "values": {"Sommerfeld coefficient": 4.69}, "minus_measured": {"Sommerfeld coefficient": -0.78}, "vCPU_hours": 0.2, "longest_run": "Our DFT code, RPBE single point (12 atoms, 256 k-points, spin-polarised, light settings): 59 s on 4 vCPUs (Intel Xeon)"}], "GGAs with dispersion forces": [{"method": "BEEF-vdW's bands alone, averaged over about 0.1 eV", "program": "VASP 6.6.1", "values": {"Sommerfeld coefficient": 4.64}, "minus_measured": {"Sommerfeld coefficient": -0.83}}, {"method": "optB86b-vdW's bands alone, averaged over about 0.1 eV", "program": "VASP 6.6.1", "values": {"Sommerfeld coefficient": 4.72}, "minus_measured": {"Sommerfeld coefficient": -0.75}}, {"method": "PBE+D3's bands alone, averaged over about 0.1 eV", "program": "our DFT code", "values": {"Sommerfeld coefficient": 4.93}, "minus_measured": {"Sommerfeld coefficient": -0.54}, "vCPU_hours": 0.14, "longest_run": "Our DFT code, PBE+D3 single point (12 atoms, 256 k-points, spin-polarised, light settings): 20 s on 4 vCPUs (Intel Xeon)"}, {"method": "rev-vdW-DF2's bands alone, averaged over about 0.1 eV", "program": "VASP 6.6.1", "values": {"Sommerfeld coefficient": 4.73}, "minus_measured": {"Sommerfeld coefficient": -0.74}}, {"method": "revPBE+D3's bands alone, averaged over about 0.1 eV", "program": "our DFT code", "values": {"Sommerfeld coefficient": 4.94}, "minus_measured": {"Sommerfeld coefficient": -0.53}, "vCPU_hours": 0.15, "longest_run": "Our DFT code, revPBE+D3 single point (12 atoms, 256 k-points, spin-polarised, light settings): 18 s on 4 vCPUs (Intel Xeon)"}, {"method": "rVV10's bands alone, averaged over about 0.1 eV", "program": "VASP 6.6.1", "values": {"Sommerfeld coefficient": 4.82}, "minus_measured": {"Sommerfeld coefficient": -0.65}}, {"method": "vdW-DF-cx's bands alone, averaged over about 0.1 eV", "program": "VASP 6.6.1", "values": {"Sommerfeld coefficient": 4.77}, "minus_measured": {"Sommerfeld coefficient": -0.7}}, {"method": "vdW-DF2's bands alone, averaged over about 0.1 eV", "program": "VASP 6.6.1", "values": {"Sommerfeld coefficient": 4.68}, "minus_measured": {"Sommerfeld coefficient": -0.79}}, {"method": "vdW-DF3-opt2's bands alone, averaged over about 0.1 eV", "program": "VASP 6.6.1", "values": {"Sommerfeld coefficient": 4.75}, "minus_measured": {"Sommerfeld coefficient": -0.72}}], "meta-GGAs": [{"method": "LAK's bands alone, averaged over about 0.1 eV", "program": "VASP 6.6.1", "values": {"Sommerfeld coefficient": 3.62}, "minus_measured": {"Sommerfeld coefficient": -1.85}}, {"method": "MS2's bands alone, averaged over about 0.1 eV", "program": "VASP 6.6.1", "values": {"Sommerfeld coefficient": 3.86}, "minus_measured": {"Sommerfeld coefficient": -1.61}}, {"method": "revTPSS's bands alone, averaged over about 0.1 eV", "program": "VASP 6.6.1", "values": {"Sommerfeld coefficient": 4.55}, "minus_measured": {"Sommerfeld coefficient": -0.92}}, {"method": "r²SCAN's bands alone, averaged over about 0.1 eV", "program": "our DFT code", "values": {"Sommerfeld coefficient": 4.22}, "minus_measured": {"Sommerfeld coefficient": -1.25}, "vCPU_hours": 0.15, "longest_run": "Our DFT code, r²SCAN single point (6 atoms, 7×7×7 k-mesh, spin-polarised, light settings): 12 s on 4 vCPUs (Intel Xeon)"}, {"method": "r²SCAN's bands alone, averaged over about 0.1 eV", "program": "VASP 6.6.1", "values": {"Sommerfeld coefficient": 4.07}, "minus_measured": {"Sommerfeld coefficient": -1.4}}, {"method": "r²SCAN's bands alone, averaged over about 0.1 eV", "program": "ABINIT 10.8.3", "values": {"Sommerfeld coefficient": 4.02}, "minus_measured": {"Sommerfeld coefficient": -1.45}}, {"method": "r²SCAN+D3's bands alone, averaged over about 0.1 eV", "program": "our DFT code", "values": {"Sommerfeld coefficient": 4.27}, "minus_measured": {"Sommerfeld coefficient": -1.2}, "vCPU_hours": 0.26, "longest_run": "Our DFT code, r²SCAN+D3 single point (12 atoms, 216 k-points, spin-polarised, light settings): 14 s on 16 vCPUs (Intel Xeon)"}, {"method": "r²SCAN+D4's bands alone, averaged over about 0.1 eV", "program": "our DFT code", "values": {"Sommerfeld coefficient": 4.24}, "minus_measured": {"Sommerfeld coefficient": -1.23}, "vCPU_hours": 0.33, "longest_run": "Our DFT code, r²SCAN+D4 single point (6 atoms, 7×7×7 k-mesh, spin-polarised, light settings): 31 s on 4 vCPUs (Intel Xeon)"}, {"method": "r²SCAN+rVV10's bands alone, averaged over about 0.1 eV", "program": "our DFT code", "values": {"Sommerfeld coefficient": 4.24}, "minus_measured": {"Sommerfeld coefficient": -1.23}, "vCPU_hours": 0.31, "longest_run": "Our DFT code, r²SCAN+rVV10 single point (12 atoms, 216 k-points, spin-polarised, light settings): 21 s on 16 vCPUs (Intel Xeon)"}, {"method": "SCAN's bands alone, averaged over about 0.1 eV", "program": "VASP 6.6.1", "values": {"Sommerfeld coefficient": 3.94}, "minus_measured": {"Sommerfeld coefficient": -1.53}}]}, "without_a_value": [{"methods": ["AM05 in VASP"], "why": "Our set-up doesn't run it."}, {"methods": ["optB88-vdW in VASP"], "why": "Our set-up doesn't run it."}, {"methods": ["r²SCAN-L in VASP"], "why": "Our set-up doesn't run it."}, {"methods": ["OFR2 in VASP"], "why": "Our set-up doesn't run it."}]}